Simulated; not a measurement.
{"formula": "NaF", "space_group": "Fm-3m", "property": "thermal conductivity of the lattice", "units": {"thermal conductivity of the lattice": "W/(m K)"}, "notes": ["Defects scatter too, so a real sample's value tends to lie below a perfect crystal's.", "The starting structure is a measured one from the Crystallography Open Database, with 2 atoms in the primitive cell.", "A method without structure_from relaxed the crystal itself. Its time sums all of its runs on this crystal, with any search of magnetic orders. A method with structure_from starts from that ground state, whose runs its time leaves out, and so does one with relaxed_again_from, which then relaxes the crystal by its own method. Runs on elements and free atoms, which many crystals share, are mostly left out too. Machines differ, so like runs' times can differ severalfold. K-points are counted before symmetry."], "measured": [{"quantity": "thermal conductivity of the lattice", "value": 18.4, "conditions": "at 300 K", "source": "quoted by Toher et al., arXiv:1407.7789, 2014"}], "calculated": {"other methods": [{"method": "Slack's formula on r²SCAN's elastic constants, at 300 K", "program": "dft", "structure_from": "r²SCAN", "calculation": "Christoffel's equation for sound", "notes": ["This is Slack's formula, with a Grüneisen parameter that is only guessed from Poisson's ratio. No scattering of phonons was calculated, and it is often over twofold off."], "values": {"thermal conductivity of the lattice": 20.5}, "minus_measured": {"thermal conductivity of the lattice": 2.1}, "vCPU_hours": 0.0078, "longest_run": "r²SCAN relaxation in a fixed cell for the elastic constants (2 atoms, 9×9×9 k-mesh, 1 step): 4 s on 4 vCPUs (AMD EPYC 9R45)"}]}}